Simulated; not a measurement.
{"formula": "GdAs", "space_group": "Fm-3m", "property": "magnetic order and moments", "units": {}, "notes": ["A real order can be non-collinear, or repeat over a longer distance than any of the few arrangements that are calculated.", "A calculated order is given here only by its sort, so an antiferromagnetic one may have another pattern than the measured one.", "The measured volume is a single paper's, mostly at room temperature, and other papers' can differ from it by 1 or 2%.", "The starting structure is a measured one from the Crystallography Open Database, with 2 atoms in the primitive cell.", "Each ground state has the lowest of a few collinear magnetic orders, which needn't be the real crystal's.", "A method without structure_from relaxed the crystal itself. Its time sums all of its runs on this crystal, with any search of magnetic orders. A method with structure_from starts from that ground state, whose runs its time leaves out, and so does one with relaxed_again_from, which then relaxes the crystal by its own method. Runs on elements and free atoms, which many crystals share, are mostly left out too. Machines differ, so like runs' times can differ severalfold. K-points are counted before symmetry."], "measured": [{"quantity": "magnetic order", "value": "antiferromagnetic", "conditions": "in a type-II pattern, with spins alternating along [111], at low temperature", "source": "quoted by Larson and Lambrecht, arXiv:cond-mat/0604374, 2006"}], "calculated": {"the local density approximation": [{"method": "LDA, among collinear orders", "program": "our DFT code", "qualified_as": {"magnetic order": "undecided"}, "values": {"magnetic order": "ferromagnetic"}, "volume_above_measured_percent": -5.5, "vCPU_hours": 0.09, "longest_run": "Our DFT code, LDA relaxation (4 atoms, 2,048 k-points, spin-polarised, 5 steps): 9 s on 16 vCPUs (AMD EPYC)"}], "GGAs": [{"method": "AM05, among collinear orders", "program": "VASP 6.6.1", "qualified_as": {"magnetic order": "undecided"}, "values": {"magnetic order": "ferromagnetic"}, "volume_above_measured_percent": -2.3}, {"method": "BLYP, among collinear orders", "program": "our DFT code", "qualified_as": {"magnetic order": "undecided"}, "values": {"magnetic order": "antiferromagnetic"}, "volume_above_measured_percent": 7.6, "vCPU_hours": 0.22, "longest_run": "Our DFT code, BLYP single point with band energies (4 atoms, 2,048 k-points, bands at 663 k-points, spin-polarised): 14 s on 16 vCPUs (AMD EPYC)"}, {"method": "PBE, among collinear orders", "program": "VASP 6.6.1", "qualified_as": {"magnetic order": "undecided"}, "values": {"magnetic order": "ferromagnetic"}, "volume_above_measured_percent": 2.3}, {"method": "PBE, among collinear orders", "program": "our DFT code", "qualified_as": {"magnetic order": "undecided"}, "values": {"magnetic order": "ferromagnetic"}, "volume_above_measured_percent": 2.0, "vCPU_hours": 0.16, "longest_run": "Our DFT code, PBE single point (8 atoms, 1,024 k-points, spin-polarised): 14 s on 16 vCPUs (AMD EPYC)"}, {"method": "PBEsol, among collinear orders", "program": "our DFT code", "qualified_as": {"magnetic order": "undecided"}, "values": {"magnetic order": "ferromagnetic"}, "volume_above_measured_percent": -2.6, "vCPU_hours": 0.11, "longest_run": "Our DFT code, PBEsol relaxation (4 atoms, 2,048 k-points, spin-polarised, 4 steps): 12 s on 16 vCPUs (AMD EPYC)"}, {"method": "PBEsol, among collinear orders", "program": "VASP 6.6.1", "qualified_as": {"magnetic order": "undecided"}, "values": {"magnetic order": "ferromagnetic"}, "volume_above_measured_percent": -2.4}, {"method": "revPBE, among collinear orders", "program": "our DFT code", "qualified_as": {"magnetic order": "undecided"}, "values": {"magnetic order": "ferromagnetic"}, "volume_above_measured_percent": 4.2, "vCPU_hours": 0.17, "longest_run": "Our DFT code, revPBE single point (8 atoms, 1,024 k-points, spin-polarised): 15 s on 16 vCPUs (Intel Xeon)"}, {"method": "RPBE, among collinear orders", "program": "our DFT code", "qualified_as": {"magnetic order": "undecided"}, "values": {"magnetic order": "ferromagnetic"}, "volume_above_measured_percent": 5.1, "vCPU_hours": 0.18, "longest_run": "Our DFT code, RPBE single point (8 atoms, 1,024 k-points, spin-polarised): 14 s on 16 vCPUs (Intel Xeon)"}], "GGAs with dispersion forces": [{"method": "BEEF-vdW, among collinear orders", "program": "VASP 6.6.1", "qualified_as": {"magnetic order": "undecided"}, "values": {"magnetic order": "antiferromagnetic"}, "volume_above_measured_percent": 4.4}, {"method": "optB86b-vdW, among collinear orders", "program": "VASP 6.6.1", "qualified_as": {"magnetic order": "undecided"}, "values": {"magnetic order": "ferromagnetic"}, "volume_above_measured_percent": -0.2}, {"method": "optB88-vdW, among collinear orders", "program": "VASP 6.6.1", "qualified_as": {"magnetic order": "undecided"}, "values": {"magnetic order": "ferromagnetic"}, "volume_above_measured_percent": 1.6}, {"method": "PBE+D3, among collinear orders", "program": "our DFT code", "qualified_as": {"magnetic order": "undecided"}, "values": {"magnetic order": "ferromagnetic"}, "volume_above_measured_percent": -2.2, "vCPU_hours": 0.13, "longest_run": "Our DFT code, PBE+D3 relaxation (4 atoms, 2,048 k-points, spin-polarised, 4 steps): 14 s on 16 vCPUs (AMD EPYC)"}, {"method": "rev-vdW-DF2, among collinear orders", "program": "VASP 6.6.1", "qualified_as": {"magnetic order": "undecided"}, "values": {"magnetic order": "ferromagnetic"}, "volume_above_measured_percent": 0.3}, {"method": "revPBE+D3, among collinear orders", "program": "our DFT code", "qualified_as": {"magnetic order": "undecided"}, "values": {"magnetic order": "ferromagnetic"}, "volume_above_measured_percent": -3.7, "vCPU_hours": 0.089, "longest_run": "Our DFT code, revPBE+D3 single point (8 atoms, 432 k-points, spin-polarised, light settings): 10 s on 4 vCPUs (AMD EPYC)"}, {"method": "rVV10, among collinear orders", "program": "VASP 6.6.1", "qualified_as": {"magnetic order": "undecided"}, "values": {"magnetic order": "ferromagnetic"}, "volume_above_measured_percent": 3.8}, {"method": "vdW-DF-cx, among collinear orders", "program": "VASP 6.6.1", "qualified_as": {"magnetic order": "undecided"}, "values": {"magnetic order": "ferromagnetic"}, "volume_above_measured_percent": -1.5}, {"method": "vdW-DF2, among collinear orders", "program": "VASP 6.6.1", "values": {"magnetic order": "antiferromagnetic"}, "volume_above_measured_percent": 10.8}, {"method": "vdW-DF3-opt2, among collinear orders", "program": "VASP 6.6.1", "qualified_as": {"magnetic order": "undecided"}, "values": {"magnetic order": "ferromagnetic"}, "volume_above_measured_percent": -0.2}], "meta-GGAs": [{"method": "LAK, among collinear orders", "program": "VASP 6.6.1", "values": {"magnetic order": "antiferromagnetic"}, "volume_above_measured_percent": 6.0}, {"method": "r²SCAN+D3, among collinear orders", "program": "our DFT code", "qualified_as": {"magnetic order": "undecided"}, "values": {"magnetic order": "antiferromagnetic"}, "volume_above_measured_percent": -0.1, "vCPU_hours": 0.41, "longest_run": "Our DFT code, r²SCAN+D3 relaxation (4 atoms, 2,048 k-points, spin-polarised, 4 steps): 37 s on 16 vCPUs (Intel Xeon)"}, {"method": "r²SCAN+D4, among collinear orders", "program": "our DFT code", "qualified_as": {"magnetic order": "undecided"}, "values": {"magnetic order": "antiferromagnetic"}, "volume_above_measured_percent": 0.7, "vCPU_hours": 0.35, "longest_run": "Our DFT code, r²SCAN+D4 relaxation (4 atoms, 2,048 k-points, spin-polarised, 4 steps): 26 s on 16 vCPUs (AMD EPYC)"}, {"method": "r²SCAN+rVV10, among collinear orders", "program": "our DFT code", "qualified_as": {"magnetic order": "undecided"}, "values": {"magnetic order": "antiferromagnetic"}, "volume_above_measured_percent": 0.4, "vCPU_hours": 0.39, "longest_run": "Our DFT code, r²SCAN+rVV10 single point with band energies (4 atoms, 2,048 k-points, bands at 739 k-points, spin-polarised): 31 s on 16 vCPUs (AMD EPYC)"}, {"method": "r²SCAN, among collinear orders", "program": "our DFT code", "values": {"magnetic order": "antiferromagnetic"}, "volume_above_measured_percent": 1.7, "vCPU_hours": 0.33, "longest_run": "Our DFT code, r²SCAN relaxation (4 atoms, 2,048 k-points, spin-polarised, 4 steps): 22 s on 16 vCPUs (AMD EPYC)"}, {"method": "r²SCAN, among collinear orders", "program": "VASP 6.6.1", "qualified_as": {"magnetic order": "undecided"}, "values": {"magnetic order": "antiferromagnetic"}, "volume_above_measured_percent": 1.8}, {"method": "r²SCAN, among collinear orders", "program": "ABINIT 10.8.3", "values": {"magnetic order": "antiferromagnetic"}, "volume_above_measured_percent": 2.3}], "hybrid functionals": [{"method": "B3LYP, among a few collinear orders from r²SCAN's search", "program": "our DFT code", "qualified_as": {"magnetic order": "undecided"}, "values": {"magnetic order": "antiferromagnetic"}, "volume_above_measured_percent": 5.8, "vCPU_hours": 5.8, "longest_run": "Our DFT code, B3LYP single point (4 atoms, 500 k-points, spin-polarised): 6.0 min on 16 vCPUs (AMD EPYC)"}, {"method": "HSE06+D3, among a few collinear orders from r²SCAN's search", "program": "our DFT code", "qualified_as": {"magnetic order": "undecided"}, "values": {"magnetic order": "antiferromagnetic"}, "volume_above_measured_percent": -3.5, "vCPU_hours": 8.0, "longest_run": "Our DFT code, HSE06+D3 relaxation (4 atoms, 500 k-points, spin-polarised, 5 steps): 17 min on 16 vCPUs (Intel Xeon)"}, {"method": "HSE06, among a few collinear orders from r²SCAN's search", "program": "our DFT code", "qualified_as": {"magnetic order": "undecided"}, "values": {"magnetic order": "antiferromagnetic"}, "volume_above_measured_percent": 1.7, "vCPU_hours": 5.8, "longest_run": "Our DFT code, HSE06 relaxation (2 atoms, 10×10×10 k-mesh, spin-polarised, 4 steps): 8.2 min on 16 vCPUs (AMD EPYC)"}, {"method": "HSEsol, among a few collinear orders from r²SCAN's search", "program": "our DFT code", "qualified_as": {"magnetic order": "undecided"}, "values": {"magnetic order": "antiferromagnetic"}, "volume_above_measured_percent": -1.2, "vCPU_hours": 5.9, "longest_run": "Our DFT code, HSEsol relaxation (4 atoms, 500 k-points, spin-polarised, 5 steps): 8.4 min on 16 vCPUs (AMD EPYC)"}, {"method": "PBE0, among a few collinear orders from r²SCAN's search", "program": "our DFT code", "qualified_as": {"magnetic order": "undecided"}, "values": {"magnetic order": "antiferromagnetic"}, "volume_above_measured_percent": 1.9, "vCPU_hours": 5.3, "longest_run": "Our DFT code, PBE0 relaxation (4 atoms, 500 k-points, spin-polarised, 4 steps): 7.8 min on 16 vCPUs (AMD EPYC)"}, {"method": "r²SCAN0, among a few collinear orders from r²SCAN's search", "program": "our DFT code", "qualified_as": {"magnetic order": "undecided"}, "values": {"magnetic order": "antiferromagnetic"}, "volume_above_measured_percent": 2.2, "vCPU_hours": 4.6, "longest_run": "Our DFT code, r²SCAN0 relaxation (2 atoms, 10×10×10 k-mesh, spin-polarised, 4 steps): 4.8 min on 16 vCPUs (Intel Xeon)"}, {"method": "r²SCANh, among a few collinear orders from r²SCAN's search", "program": "our DFT code", "qualified_as": {"magnetic order": "undecided"}, "values": {"magnetic order": "antiferromagnetic"}, "volume_above_measured_percent": 1.9, "vCPU_hours": 5.1, "longest_run": "Our DFT code, r²SCANh relaxation (4 atoms, 500 k-points, spin-polarised, 4 steps): 6.4 min on 16 vCPUs (AMD EPYC)"}]}, "without_a_value": [{"methods": ["SCAN in VASP"], "why": "Our set-up doesn't run it."}, {"methods": ["revTPSS in VASP"], "why": "Our set-up doesn't run it."}, {"methods": ["MS2 in VASP"], "why": "Our set-up doesn't run it."}, {"methods": ["r²SCAN-L in VASP"], "why": "Our set-up doesn't run it."}, {"methods": ["OFR2 in VASP"], "why": "Our set-up doesn't run it."}]}